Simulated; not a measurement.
{"formula": "K3SmAs2S8", "space_group": "C2/c", "property": "cell", "units": {"volume": "Å³ per atom", "a": "Å", "b": "Å", "c": "Å", "β": "degrees"}, "notes": ["The measured volume is a single paper's, mostly at room temperature, and other papers' can differ from it by 1 or 2%.", "A calculated cell leaves out zero-point and thermal expansion, unless its method names them.", "The starting structure is a measured one from the Crystallography Open Database, with 28 atoms in the primitive cell.", "Our PAW files hold the 4f electrons of Sm in the core, as those of a trivalent ion, so its 4f moments and levels are left out unless a method treats that shell by name.", "The measured cell has been carried to the calculated one's setting, which needn't be its paper's.", "A method without structure_from relaxed the crystal itself. Its time sums all of its runs on this crystal, with any search of magnetic orders. A method with structure_from starts from that ground state, whose runs its time leaves out, and so does one with relaxed_again_from, which then relaxes the crystal by its own method. Runs on elements and free atoms, which many crystals share, are mostly left out too. Machines differ, so like runs' times can differ severalfold. K-points are counted before symmetry."], "measured": [{"quantity": "volume", "value": 27.49, "conditions": "at 220 K", "source": "Wu et al., Inorganic Chemistry, 2006; COD 4332844"}, {"quantity": "a", "value": 10.374, "conditions": "at 220 K", "source": "Wu et al., Inorganic Chemistry, 2006; COD 4332844"}, {"quantity": "b", "value": 18.823, "conditions": "at 220 K", "source": "Wu et al., Inorganic Chemistry, 2006; COD 4332844"}, {"quantity": "c", "value": 8.848, "conditions": "at 220 K", "source": "Wu et al., Inorganic Chemistry, 2006; COD 4332844"}, {"quantity": "β", "value": 117.01, "conditions": "at 220 K", "source": "Wu et al., Inorganic Chemistry, 2006; COD 4332844"}], "calculated": {"the local density approximation": [{"method": "LDA", "program": "our DFT code", "values": {"volume": 25.31, "a": 10.122, "b": 18.259, "c": 8.563, "β": 116.41}, "minus_measured": {"volume": -2.18, "a": -0.252, "b": -0.564, "c": -0.285, "β": -0.6}, "volume_above_measured_percent": -7.9, "vCPU_hours": 0.62, "longest_run": "Our DFT code, LDA single point (28 atoms, 16 k-points, spin-polarised): 75 s on 4 vCPUs (AMD EPYC)"}], "GGAs": [{"method": "AM05", "program": "VASP 6.6.1", "values": {"volume": 28.93, "a": 10.482, "b": 19.315, "c": 9.092, "β": 118.36}, "minus_measured": {"volume": 1.44, "a": 0.108, "b": 0.492, "c": 0.244, "β": 1.35}, "volume_above_measured_percent": 5.2}, {"method": "BLYP", "program": "our DFT code", "values": {"volume": 32.09, "a": 10.793, "b": 20.218, "c": 9.347, "β": 118.25}, "minus_measured": {"volume": 4.6, "a": 0.419, "b": 1.395, "c": 0.499, "β": 1.24}, "volume_above_measured_percent": 16.7, "vCPU_hours": 1.1, "longest_run": "Our DFT code, BLYP single point (28 atoms, 16 k-points, spin-polarised): 75 s on 4 vCPUs (AMD EPYC)"}, {"method": "PBE", "program": "VASP 6.6.1", "values": {"volume": 29.57, "a": 10.56, "b": 19.473, "c": 9.114, "β": 117.93}, "minus_measured": {"volume": 2.08, "a": 0.186, "b": 0.65, "c": 0.266, "β": 0.92}, "volume_above_measured_percent": 7.6}, {"method": "PBE", "program": "our DFT code", "values": {"volume": 29.57, "a": 10.562, "b": 19.46, "c": 9.117, "β": 117.89}, "minus_measured": {"volume": 2.08, "a": 0.188, "b": 0.637, "c": 0.269, "β": 0.88}, "volume_above_measured_percent": 7.6, "vCPU_hours": 0.8, "longest_run": "Our DFT code, PBE single point (28 atoms, 16 k-points, spin-polarised): 87 s on 4 vCPUs (AMD EPYC)"}, {"method": "PBEsol", "program": "our DFT code", "values": {"volume": 27.37, "a": 10.323, "b": 18.838, "c": 8.885, "β": 117.47}, "minus_measured": {"volume": -0.12, "a": -0.051, "b": 0.015, "c": 0.037, "β": 0.46}, "volume_above_measured_percent": -0.4, "vCPU_hours": 1.1, "longest_run": "Our DFT code, PBEsol relaxation (28 atoms, 16 k-points, 8 steps): 2.0 min on 16 vCPUs (AMD EPYC)"}, {"method": "PBEsol", "program": "VASP 6.6.1", "values": {"volume": 27.38, "a": 10.328, "b": 18.838, "c": 8.887, "β": 117.5}, "minus_measured": {"volume": -0.11, "a": -0.046, "b": 0.015, "c": 0.039, "β": 0.49}, "volume_above_measured_percent": -0.4}, {"method": "revPBE", "program": "our DFT code", "values": {"volume": 31.98, "a": 10.813, "b": 20.111, "c": 9.405, "β": 118.88}, "minus_measured": {"volume": 4.49, "a": 0.439, "b": 1.288, "c": 0.557, "β": 1.87}, "volume_above_measured_percent": 16.3, "vCPU_hours": 0.8, "longest_run": "Our DFT code, revPBE single point (28 atoms, 16 k-points, spin-polarised): 73 s on 4 vCPUs (AMD EPYC)"}, {"method": "RPBE", "program": "our DFT code", "values": {"volume": 32.29, "a": 10.859, "b": 20.173, "c": 9.42, "β": 118.81}, "minus_measured": {"volume": 4.8, "a": 0.485, "b": 1.35, "c": 0.572, "β": 1.8}, "volume_above_measured_percent": 17.5, "vCPU_hours": 0.85, "longest_run": "Our DFT code, RPBE single point (28 atoms, 16 k-points, spin-polarised): 87 s on 4 vCPUs (AMD EPYC)"}], "GGAs with dispersion forces": [{"method": "BEEF-vdW", "program": "VASP 6.6.1", "values": {"volume": 29.37, "a": 10.628, "b": 19.273, "c": 9.022, "β": 117.13}, "minus_measured": {"volume": 1.88, "a": 0.254, "b": 0.45, "c": 0.174, "β": 0.12}, "volume_above_measured_percent": 6.9}, {"method": "optB86b-vdW", "program": "VASP 6.6.1", "values": {"volume": 26.97, "a": 10.359, "b": 18.586, "c": 8.765, "β": 116.5}, "minus_measured": {"volume": -0.52, "a": -0.015, "b": -0.237, "c": -0.083, "β": -0.51}, "volume_above_measured_percent": -1.9}, {"method": "optB88-vdW", "program": "VASP 6.6.1", "values": {"volume": 27.26, "a": 10.394, "b": 18.688, "c": 8.765, "β": 116.3}, "minus_measured": {"volume": -0.23, "a": 0.02, "b": -0.135, "c": -0.083, "β": -0.71}, "volume_above_measured_percent": -0.8}, {"method": "PBE+D3", "program": "our DFT code", "values": {"volume": 26.78, "a": 10.315, "b": 18.528, "c": 8.78, "β": 116.65}, "minus_measured": {"volume": -0.71, "a": -0.059, "b": -0.295, "c": -0.068, "β": -0.36}, "volume_above_measured_percent": -2.6, "vCPU_hours": 0.92, "longest_run": "Our DFT code, PBE+D3 relaxation (28 atoms, 16 k-points, 8 steps): 91 s on 16 vCPUs (AMD EPYC)"}, {"method": "rev-vdW-DF2", "program": "VASP 6.6.1", "values": {"volume": 27.16, "a": 10.371, "b": 18.668, "c": 8.782, "β": 116.56}, "minus_measured": {"volume": -0.33, "a": -0.003, "b": -0.155, "c": -0.066, "β": -0.45}, "volume_above_measured_percent": -1.2}, {"method": "revPBE+D3", "program": "our DFT code", "values": {"volume": 26.42, "a": 10.29, "b": 18.296, "c": 8.789, "β": 116.61}, "minus_measured": {"volume": -1.07, "a": -0.084, "b": -0.527, "c": -0.059, "β": -0.4}, "volume_above_measured_percent": -3.9, "vCPU_hours": 0.82, "longest_run": "Our DFT code, revPBE+D3 relaxation (28 atoms, 16 k-points, 9 steps): 88 s on 16 vCPUs (Intel Xeon)"}, {"method": "rVV10", "program": "VASP 6.6.1", "values": {"volume": 27.37, "a": 10.402, "b": 18.738, "c": 8.751, "β": 116.02}, "minus_measured": {"volume": -0.12, "a": 0.028, "b": -0.085, "c": -0.097, "β": -0.99}, "volume_above_measured_percent": -0.4}, {"method": "vdW-DF-cx", "program": "VASP 6.6.1", "values": {"volume": 27.1, "a": 10.357, "b": 18.61, "c": 8.835, "β": 116.98}, "minus_measured": {"volume": -0.39, "a": -0.017, "b": -0.213, "c": -0.013, "β": -0.03}, "volume_above_measured_percent": -1.4}, {"method": "vdW-DF2", "program": "VASP 6.6.1", "values": {"volume": 29.48, "a": 10.624, "b": 19.367, "c": 8.922, "β": 115.94}, "minus_measured": {"volume": 1.99, "a": 0.25, "b": 0.544, "c": 0.074, "β": -1.07}, "volume_above_measured_percent": 7.2}, {"method": "vdW-DF3-opt2", "program": "VASP 6.6.1", "values": {"volume": 26.75, "a": 10.329, "b": 18.556, "c": 8.725, "β": 116.4}, "minus_measured": {"volume": -0.74, "a": -0.045, "b": -0.267, "c": -0.123, "β": -0.61}, "volume_above_measured_percent": -2.7}], "meta-GGAs": [{"method": "LAK", "program": "VASP 6.6.1", "values": {"volume": 28.06, "a": 10.456, "b": 19.023, "c": 8.81, "β": 116.29}, "minus_measured": {"volume": 0.57, "a": 0.082, "b": 0.2, "c": -0.038, "β": -0.72}, "volume_above_measured_percent": 2.1}, {"method": "MS2", "program": "VASP 6.6.1", "values": {"volume": 28.31, "a": 10.452, "b": 19.103, "c": 8.935, "β": 117.31}, "minus_measured": {"volume": 0.82, "a": 0.078, "b": 0.28, "c": 0.087, "β": 0.3}, "volume_above_measured_percent": 3.0}, {"method": "revTPSS", "program": "VASP 6.6.1", "values": {"volume": 28.91, "a": 10.499, "b": 19.241, "c": 9.065, "β": 117.88}, "minus_measured": {"volume": 1.42, "a": 0.125, "b": 0.418, "c": 0.217, "β": 0.87}, "volume_above_measured_percent": 5.2}, {"method": "r²SCAN", "program": "our DFT code", "values": {"volume": 28.16, "a": 10.464, "b": 18.992, "c": 8.915, "β": 117.13}, "minus_measured": {"volume": 0.67, "a": 0.09, "b": 0.169, "c": 0.067, "β": 0.12}, "volume_above_measured_percent": 2.4, "vCPU_hours": 0.52, "longest_run": "Our DFT code, r²SCAN relaxation (28 atoms, 16 k-points, 6 steps): 18 s on 16 vCPUs (AMD EPYC)"}, {"method": "r²SCAN", "program": "VASP 6.6.1", "values": {"volume": 28.14, "a": 10.456, "b": 18.992, "c": 8.907, "β": 117}, "minus_measured": {"volume": 0.65, "a": 0.082, "b": 0.169, "c": 0.059, "β": -0.01}, "volume_above_measured_percent": 2.4}, {"method": "r²SCAN+D3", "program": "our DFT code", "values": {"volume": 26.89, "a": 10.348, "b": 18.595, "c": 8.74, "β": 116.44}, "minus_measured": {"volume": -0.6, "a": -0.026, "b": -0.228, "c": -0.108, "β": -0.57}, "volume_above_measured_percent": -2.2, "vCPU_hours": 0.49, "longest_run": "Our DFT code, r²SCAN+D3 relaxation (28 atoms, 12 k-points, 5 steps): 23 s on 16 vCPUs (AMD EPYC)"}, {"method": "r²SCAN+D4", "program": "our DFT code", "values": {"volume": 27.35, "a": 10.391, "b": 18.739, "c": 8.804, "β": 116.69}, "minus_measured": {"volume": -0.14, "a": 0.017, "b": -0.084, "c": -0.044, "β": -0.32}, "volume_above_measured_percent": -0.5, "vCPU_hours": 0.39, "longest_run": "Our DFT code, r²SCAN+D4 single point (28 atoms, 16 k-points, spin-polarised): 19 s on 16 vCPUs (Intel Xeon)"}, {"method": "r²SCAN+rVV10", "program": "our DFT code", "values": {"volume": 26.97, "a": 10.365, "b": 18.595, "c": 8.753, "β": 116.46}, "minus_measured": {"volume": -0.52, "a": -0.009, "b": -0.228, "c": -0.095, "β": -0.55}, "volume_above_measured_percent": -1.9, "vCPU_hours": 0.57, "longest_run": "Our DFT code, r²SCAN+rVV10 relaxation (28 atoms, 16 k-points, 7 steps): 25 s on 16 vCPUs (AMD EPYC)"}, {"method": "r²SCAN-L", "program": "VASP 6.6.1", "values": {"volume": 27.84, "a": 10.42, "b": 18.955, "c": 8.848, "β": 116.86}, "minus_measured": {"volume": 0.35, "a": 0.046, "b": 0.132, "c": 0.0, "β": -0.15}, "volume_above_measured_percent": 1.3}, {"method": "SCAN", "program": "VASP 6.6.1", "values": {"volume": 27.77, "a": 10.418, "b": 18.895, "c": 8.852, "β": 116.83}, "minus_measured": {"volume": 0.28, "a": 0.044, "b": 0.072, "c": 0.004, "β": -0.18}, "volume_above_measured_percent": 1.0}], "hybrid functionals": [{"method": "B3LYP", "program": "our DFT code", "values": {"volume": 30.94, "a": 10.684, "b": 19.934, "c": 9.216, "β": 118.04}, "minus_measured": {"volume": 3.45, "a": 0.31, "b": 1.111, "c": 0.368, "β": 1.03}, "volume_above_measured_percent": 12.5, "vCPU_hours": 5.0, "longest_run": "Our DFT code, B3LYP relaxation (28 atoms, 6 k-points, 9 steps): 14 min on 16 vCPUs (AMD EPYC)"}, {"method": "HSE06", "program": "our DFT code", "values": {"volume": 29.1, "a": 10.518, "b": 19.384, "c": 9.048, "β": 117.93}, "minus_measured": {"volume": 1.61, "a": 0.144, "b": 0.561, "c": 0.2, "β": 0.92}, "volume_above_measured_percent": 5.9, "vCPU_hours": 5.0, "longest_run": "Our DFT code, HSE06 relaxation (28 atoms, 6 k-points, 6 steps): 12 min on 16 vCPUs (AMD EPYC)"}, {"method": "HSE06+D3", "program": "our DFT code", "values": {"volume": 25.81, "a": 10.205, "b": 18.292, "c": 8.636, "β": 116.26}, "minus_measured": {"volume": -1.68, "a": -0.169, "b": -0.531, "c": -0.212, "β": -0.75}, "volume_above_measured_percent": -6.1, "vCPU_hours": 4.1, "longest_run": "Our DFT code, HSE06+D3 relaxation (28 atoms, 6 k-points, 7 steps): 8.0 min on 16 vCPUs (AMD EPYC)"}, {"method": "HSEsol", "program": "our DFT code", "values": {"volume": 27.54, "a": 10.336, "b": 18.93, "c": 8.885, "β": 117.5}, "minus_measured": {"volume": 0.05, "a": -0.038, "b": 0.107, "c": 0.037, "β": 0.49}, "volume_above_measured_percent": 0.2, "vCPU_hours": 6.3, "longest_run": "Our DFT code, HSEsol relaxation (28 atoms, 6 k-points, 6 steps): 18 min on 16 vCPUs (Intel Xeon)"}, {"method": "PBE0", "program": "our DFT code", "values": {"volume": 29.05, "a": 10.501, "b": 19.363, "c": 9.052, "β": 117.87}, "minus_measured": {"volume": 1.56, "a": 0.127, "b": 0.54, "c": 0.204, "β": 0.86}, "volume_above_measured_percent": 5.7, "vCPU_hours": 4.5, "longest_run": "Our DFT code, PBE0 relaxation (28 atoms, 6 k-points, 8 steps): 12 min on 16 vCPUs (AMD EPYC)"}, {"method": "r²SCAN0", "program": "our DFT code", "values": {"volume": 28.08, "a": 10.442, "b": 19.007, "c": 8.909, "β": 117.2}, "minus_measured": {"volume": 0.59, "a": 0.068, "b": 0.184, "c": 0.061, "β": 0.19}, "volume_above_measured_percent": 2.2, "vCPU_hours": 9.9, "longest_run": "Our DFT code, r²SCAN0 relaxation (28 atoms, 6 k-points, 6 steps): 29 min on 16 vCPUs (Intel Xeon)"}, {"method": "r²SCANh", "program": "our DFT code", "values": {"volume": 28.15, "a": 10.455, "b": 19.01, "c": 8.915, "β": 117.16}, "minus_measured": {"volume": 0.66, "a": 0.081, "b": 0.187, "c": 0.067, "β": 0.15}, "volume_above_measured_percent": 2.4, "vCPU_hours": 3.4, "longest_run": "Our DFT code, r²SCANh relaxation (28 atoms, 6 k-points, 6 steps): 8.9 min on 16 vCPUs (Intel Xeon)"}]}, "without_a_value": [{"methods": ["HSE06 in VASP"], "why": "Our set-up doesn't run it."}, {"methods": ["r²SCAN in ABINIT"], "why": "Our set-up doesn't run it."}, {"methods": ["OFR2 in VASP"], "why": "Our set-up doesn't run it."}]}